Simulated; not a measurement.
{"formula": "Ni2NbSn", "space_group": "Fm-3m", "property": "magnetic order and moments", "units": {}, "notes": ["The measured volume is a single paper's, mostly at room temperature, and other papers' can differ from it by 1 or 2%.", "The starting structure is a measured one from the Crystallography Open Database, with 4 atoms in the primitive cell.", "A method without structure_from relaxed the crystal itself. Its time sums all of its runs on this crystal, with any search of magnetic orders. A method with structure_from starts from that ground state, whose runs its time leaves out, and so does one with relaxed_again_from, which then relaxes the crystal by its own method. Runs on elements and free atoms, which many crystals share, are mostly left out too. Machines differ, so like runs' times can differ severalfold. K-points are counted before symmetry."], "measured": [{"quantity": "magnetic order", "value": "none", "source": "quoted by Sreenivasa Reddy et al., arXiv:1603.01104, 2016"}], "calculated": {"the local density approximation": [{"method": "LDA, among collinear orders", "program": "our DFT code", "values": {"magnetic order": "none"}, "volume_above_measured_percent": -5.5, "vCPU_hours": 0.089, "longest_run": "Our DFT code, LDA single point (8 atoms, 256 k-points, spin-polarised, light settings): 12 s on 4 vCPUs (Intel Xeon)"}], "GGAs": [{"method": "AM05, among collinear orders", "program": "VASP 6.6.1", "values": {"magnetic order": "none"}, "volume_above_measured_percent": -3.2}, {"method": "BLYP, among collinear orders", "program": "our DFT code", "values": {"magnetic order": "none"}, "volume_above_measured_percent": 5.9, "vCPU_hours": 0.086, "longest_run": "Our DFT code, BLYP single point (8 atoms, 256 k-points, spin-polarised, light settings): 13 s on 4 vCPUs (Intel Xeon)"}, {"method": "PBE, among collinear orders", "program": "our DFT code", "values": {"magnetic order": "none"}, "volume_above_measured_percent": 1.0, "vCPU_hours": 0.084, "longest_run": "Our DFT code, PBE single point (8 atoms, 256 k-points, spin-polarised, light settings): 16 s on 4 vCPUs (Intel Xeon)"}, {"method": "PBEsol, among collinear orders", "program": "our DFT code", "values": {"magnetic order": "none"}, "volume_above_measured_percent": -2.9, "vCPU_hours": 0.087, "longest_run": "Our DFT code, PBEsol relaxation (4 atoms, 15×15×15 k-mesh, 4 steps): 17 s on 4 vCPUs (Intel Xeon)"}, {"method": "revPBE, among collinear orders", "program": "our DFT code", "values": {"magnetic order": "none"}, "volume_above_measured_percent": 2.6, "vCPU_hours": 0.086, "longest_run": "Our DFT code, revPBE single point (8 atoms, 256 k-points, spin-polarised, light settings): 12 s on 4 vCPUs (Intel Xeon)"}, {"method": "RPBE, among collinear orders", "program": "our DFT code", "values": {"magnetic order": "none"}, "volume_above_measured_percent": 3.3, "vCPU_hours": 0.084, "longest_run": "Our DFT code, RPBE single point (8 atoms, 256 k-points, spin-polarised, light settings): 15 s on 4 vCPUs (Intel Xeon)"}], "GGAs with dispersion forces": [{"method": "BEEF-vdW, among collinear orders", "program": "VASP 6.6.1", "values": {"magnetic order": "none"}, "volume_above_measured_percent": 2.2}, {"method": "optB86b-vdW, among collinear orders", "program": "VASP 6.6.1", "values": {"magnetic order": "none"}, "volume_above_measured_percent": -1.0}, {"method": "optB88-vdW, among collinear orders", "program": "VASP 6.6.1", "values": {"magnetic order": "none"}, "volume_above_measured_percent": 0.7}, {"method": "PBE+D3, among collinear orders", "program": "our DFT code", "values": {"magnetic order": "none"}, "volume_above_measured_percent": -2.4, "vCPU_hours": 0.084, "longest_run": "Our DFT code, PBE+D3 relaxation (4 atoms, 15×15×15 k-mesh, 4 steps): 14 s on 4 vCPUs (Intel Xeon)"}, {"method": "rev-vdW-DF2, among collinear orders", "program": "VASP 6.6.1", "values": {"magnetic order": "none"}, "volume_above_measured_percent": -0.8}, {"method": "revPBE+D3, among collinear orders", "program": "our DFT code", "values": {"magnetic order": "none"}, "volume_above_measured_percent": -3.9, "vCPU_hours": 0.073, "longest_run": "Our DFT code, revPBE+D3 relaxation (4 atoms, 16×16×16 k-mesh, 4 steps): 10 s on 4 vCPUs (Intel Xeon)"}, {"method": "rVV10, among collinear orders", "program": "VASP 6.6.1", "values": {"magnetic order": "none"}, "volume_above_measured_percent": 2.9}, {"method": "vdW-DF-cx, among collinear orders", "program": "VASP 6.6.1", "values": {"magnetic order": "none"}, "volume_above_measured_percent": -2.3}, {"method": "vdW-DF2, among collinear orders", "program": "VASP 6.6.1", "values": {"magnetic order": "none"}, "volume_above_measured_percent": 8.8}, {"method": "vdW-DF3-opt2, among collinear orders", "program": "VASP 6.6.1", "values": {"magnetic order": "none"}, "volume_above_measured_percent": -1.0}], "meta-GGAs": [{"method": "LAK, among collinear orders", "program": "VASP 6.6.1", "values": {"magnetic order": "none"}, "volume_above_measured_percent": 3.4}, {"method": "MS2, among collinear orders", "program": "VASP 6.6.1", "values": {"magnetic order": "none"}, "volume_above_measured_percent": -2.5}, {"method": "r²SCAN+D3, among collinear orders", "program": "our DFT code", "values": {"magnetic order": "none"}, "volume_above_measured_percent": -2.9, "vCPU_hours": 0.094, "longest_run": "Our DFT code, r²SCAN+D3 single point (8 atoms, 256 k-points, spin-polarised, light settings): 15 s on 4 vCPUs (Intel Xeon)"}, {"method": "r²SCAN+D4, among collinear orders", "program": "our DFT code", "values": {"magnetic order": "none"}, "volume_above_measured_percent": -2.2, "vCPU_hours": 0.083, "longest_run": "Our DFT code, r²SCAN+D4 relaxation (4 atoms, 15×15×15 k-mesh, 4 steps): 11 s on 4 vCPUs (Intel Xeon)"}, {"method": "r²SCAN+rVV10, among collinear orders", "program": "our DFT code", "values": {"magnetic order": "none"}, "volume_above_measured_percent": -2.4, "vCPU_hours": 0.12, "longest_run": "Our DFT code, r²SCAN+rVV10 relaxation (4 atoms, 9×9×9 k-mesh, 5 steps): 10 s on 4 vCPUs (Intel Xeon)"}, {"method": "r²SCAN, among collinear orders", "program": "our DFT code", "values": {"magnetic order": "none"}, "volume_above_measured_percent": -1.5, "vCPU_hours": 0.1, "longest_run": "Our DFT code, r²SCAN relaxation (4 atoms, 15×15×15 k-mesh, 4 steps): 17 s on 4 vCPUs (Intel Xeon)"}, {"method": "r²SCAN, among collinear orders", "program": "VASP 6.6.1", "values": {"magnetic order": "none"}, "volume_above_measured_percent": -1.4}], "hybrid functionals": [{"method": "B3LYP, among a few collinear orders from r²SCAN's search", "program": "our DFT code", "values": {"magnetic order": "none"}, "volume_above_measured_percent": 1.8, "vCPU_hours": 1.0, "longest_run": "Our DFT code, B3LYP relaxation (4 atoms, 7×7×7 k-mesh, 5 steps): 79 s on 16 vCPUs (AMD EPYC)"}, {"method": "HSE06+D3, among a few collinear orders from r²SCAN's search", "program": "our DFT code", "values": {"magnetic order": "none"}, "volume_above_measured_percent": -6.5, "vCPU_hours": 0.9, "longest_run": "Our DFT code, HSE06+D3 relaxation (4 atoms, 7×7×7 k-mesh, 5 steps): 77 s on 16 vCPUs (AMD EPYC)"}, {"method": "HSE06, among a few collinear orders from r²SCAN's search", "program": "our DFT code", "values": {"magnetic order": "none"}, "volume_above_measured_percent": -2.3, "vCPU_hours": 0.64, "longest_run": "Our DFT code, HSE06 relaxation (4 atoms, 7×7×7 k-mesh, 4 steps): 39 s on 16 vCPUs (AMD EPYC)"}, {"method": "HSEsol, among a few collinear orders from r²SCAN's search", "program": "our DFT code", "values": {"magnetic order": "none"}, "volume_above_measured_percent": -4.7, "vCPU_hours": 0.94, "longest_run": "Our DFT code, HSEsol relaxation (4 atoms, 7×7×7 k-mesh, 5 steps): 84 s on 16 vCPUs (Intel Xeon)"}, {"method": "PBE0, among a few collinear orders from r²SCAN's search", "program": "our DFT code", "values": {"magnetic order": "none"}, "volume_above_measured_percent": -2.3, "vCPU_hours": 1.3, "longest_run": "Our DFT code, PBE0 single point (4 atoms, 7×7×7 k-mesh, spin-polarised): 79 s on 16 vCPUs (Intel Xeon)"}, {"method": "r²SCAN0, among a few collinear orders from r²SCAN's search", "program": "our DFT code", "values": {"magnetic order": "none"}, "volume_above_measured_percent": -3.6, "vCPU_hours": 1.1, "longest_run": "Our DFT code, r²SCAN0 relaxation (4 atoms, 7×7×7 k-mesh, 5 steps): 75 s on 16 vCPUs (AMD EPYC)"}, {"method": "r²SCANh, among a few collinear orders from r²SCAN's search", "program": "our DFT code", "values": {"magnetic order": "none"}, "volume_above_measured_percent": -2.4, "vCPU_hours": 0.68, "longest_run": "Our DFT code, r²SCANh single point (4 atoms, 7×7×7 k-mesh, spin-polarised): 46 s on 16 vCPUs (Intel Xeon)"}]}, "without_a_value": [{"methods": ["PBE+U in our DFT code"], "why": "Our set-up doesn't run it: PBE+U's Hubbard U and elements' energies were fitted to oxides, and don't hold in an alloy."}, {"methods": ["SCAN in VASP"], "why": "Our set-up doesn't run it."}, {"methods": ["revTPSS in VASP"], "why": "Our set-up doesn't run it."}, {"methods": ["OFR2 in VASP"], "why": "It gave no result. The electrons did not reach self-consistency."}]}